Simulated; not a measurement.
{"formula": "Mn3Al2Si3O12", "space_group": "Ia-3d", "property": "formation and cohesive energy", "units": {"formation energy": "eV per atom", "cohesive energy": "eV per atom"}, "notes": ["A measured enthalpy of formation is usually for about 298 K, and from the elements in their standard states. It includes zero-point motion and the heat that the compound and its elements take up from 0 K, which a calculated formation energy leaves out.", "The measured volume is a single paper's, mostly at room temperature, and other papers' can differ from it by 1 or 2%.", "The starting structure is a measured one from the Crystallography Open Database, with 80 atoms in the primitive cell.", "The ground states with a U are in r²SCAN+U (U = 1.7 eV on Mn) and PBE+U (U = 3.9 eV on Mn).", "Each ground state has the lowest of a few collinear magnetic orders, which needn't be the real crystal's.", "A method without structure_from relaxed the crystal itself. Its time sums all of its runs on this crystal, with any search of magnetic orders. A method with structure_from starts from that ground state, whose runs its time leaves out, and so does one with relaxed_again_from, which then relaxes the crystal by its own method. Runs on elements and free atoms, which many crystals share, are mostly left out too. Machines differ, so like runs' times can differ severalfold. K-points are counted before symmetry."], "caution": "Some of these results are doubtful; see the notes after them.", "measured": [{"quantity": "enthalpy of formation", "value": -2.951, "conditions": "at 298 K, from phase equilibria, taken here to be of the form with space group Ia-3d", "source": "assessed by Dachs et al., Geochimica et Cosmochimica Acta, 2009"}, {"quantity": "cohesive energy", "value": 5.98, "conditions": "as an enthalpy, which we made from the first enthalpy of formation above and the elements' measured enthalpies of atomisation at 298 K", "source": "for the elements, McBride et al., NASA Glenn Coefficients for Calculating Thermodynamic Properties of Individual Species, 2002; Cox et al., CODATA Key Values for Thermodynamics, 1989", "remark": "Vibrations, and the free atoms' spin–orbit coupling, usually put such a value below the cohesive energy that is calculated without them, most of all with light or with heavy elements."}], "calculated": {"the local density approximation": [{"method": "LDA", "program": "our DFT code", "notes": ["Its PAW files were made for PBE, and in tests two programs' LDA formation energies typically differed by 0.01 eV per atom, and by 0.02 in oxides."], "values": {"formation energy": -2.644}, "minus_measured": {"formation energy": 0.307}, "volume_above_measured_percent": -3.5, "magnetic_order": "antiferromagnetic", "vCPU_hours": 3.9, "longest_run": "Our DFT code, LDA single point with band energies (80 atoms, 4×4×4 k-mesh, bands at 56 k-points, spin-polarised): 4.5 min on 16 vCPUs (AMD EPYC)"}], "GGAs": [{"method": "BLYP", "program": "our DFT code", "values": {"formation energy": -2.496}, "minus_measured": {"formation energy": 0.455}, "volume_above_measured_percent": 5.5, "magnetic_order": "antiferromagnetic", "vCPU_hours": 2.8, "longest_run": "Our DFT code, BLYP single point with band energies (80 atoms, 4×4×4 k-mesh, bands at 13 k-points, spin-polarised): 80 s on 16 vCPUs (Intel Xeon)"}, {"method": "PBE", "program": "our DFT code", "values": {"formation energy": -2.382}, "minus_measured": {"formation energy": 0.569}, "volume_above_measured_percent": 3.0, "magnetic_order": "antiferromagnetic", "vCPU_hours": 2.9, "longest_run": "Our DFT code, PBE single point with band energies (80 atoms, 4×4×4 k-mesh, bands at 24 k-points, spin-polarised): 1.9 min on 16 vCPUs (AMD EPYC)"}, {"method": "PBEsol", "program": "our DFT code", "values": {"formation energy": -2.437}, "minus_measured": {"formation energy": 0.514}, "volume_above_measured_percent": -0.3, "magnetic_order": "antiferromagnetic", "vCPU_hours": 2.8, "longest_run": "Our DFT code, PBEsol single point with band energies (80 atoms, 4×4×4 k-mesh, bands at 25 k-points, spin-polarised): 1.9 min on 16 vCPUs (Intel Xeon)"}, {"method": "revPBE", "program": "our DFT code", "values": {"formation energy": -2.255}, "minus_measured": {"formation energy": 0.696}, "volume_above_measured_percent": 5.2, "magnetic_order": "antiferromagnetic", "vCPU_hours": 3.6, "longest_run": "Our DFT code, revPBE single point with band energies (80 atoms, 4×4×4 k-mesh, bands at 9 k-points, spin-polarised): 2.6 min on 16 vCPUs (Intel Xeon)"}, {"method": "RPBE", "program": "our DFT code", "values": {"formation energy": -2.25}, "minus_measured": {"formation energy": 0.701}, "volume_above_measured_percent": 5.9, "magnetic_order": "antiferromagnetic", "vCPU_hours": 3.0, "longest_run": "Our DFT code, RPBE single point (80 atoms, 4×4×4 k-mesh, spin-polarised): 1.8 min on 16 vCPUs (Intel Xeon)"}], "GGAs with dispersion forces": [{"method": "BEEF-vdW", "program": "VASP 6.6.1", "values": {"formation energy": -2.485}, "minus_measured": {"formation energy": 0.466}, "volume_above_measured_percent": 3.6, "magnetic_order": "antiferromagnetic"}, {"method": "optB86b-vdW", "program": "VASP 6.6.1", "values": {"formation energy": -2.57}, "minus_measured": {"formation energy": 0.381}, "volume_above_measured_percent": 1.1, "magnetic_order": "antiferromagnetic"}, {"method": "optB88-vdW", "program": "VASP 6.6.1", "values": {"formation energy": -2.649}, "minus_measured": {"formation energy": 0.302}, "volume_above_measured_percent": 1.8, "magnetic_order": "antiferromagnetic"}, {"method": "PBE+D3", "program": "our DFT code", "caution": "Some of these results are doubtful; see the notes after them.", "values": {"formation energy": -2.484}, "minus_measured": {"formation energy": 0.467}, "volume_above_measured_percent": 0.6, "magnetic_order": "antiferromagnetic", "vCPU_hours": 2.9, "longest_run": "Our DFT code, PBE+D3 single point with band energies (80 atoms, 4×4×4 k-mesh, bands at 25 k-points, spin-polarised): 1.7 min on 16 vCPUs (AMD EPYC)"}, {"method": "rev-vdW-DF2", "program": "VASP 6.6.1", "values": {"formation energy": -2.555}, "minus_measured": {"formation energy": 0.396}, "volume_above_measured_percent": 1.3, "magnetic_order": "antiferromagnetic"}, {"method": "revPBE+D3", "program": "our DFT code", "caution": "Some of these results are doubtful; see the notes after them.", "values": {"formation energy": -2.45}, "minus_measured": {"formation energy": 0.501}, "volume_above_measured_percent": 0.4, "magnetic_order": "antiferromagnetic", "vCPU_hours": 3.0, "longest_run": "Our DFT code, revPBE+D3 single point with band energies (80 atoms, 4×4×4 k-mesh, bands at 25 k-points, spin-polarised): 1.7 min on 16 vCPUs (AMD EPYC)"}, {"method": "rVV10", "program": "VASP 6.6.1", "values": {"formation energy": -2.546}, "minus_measured": {"formation energy": 0.405}, "volume_above_measured_percent": 3.4, "magnetic_order": "antiferromagnetic"}, {"method": "vdW-DF-cx", "program": "VASP 6.6.1", "values": {"formation energy": -2.52}, "minus_measured": {"formation energy": 0.431}, "volume_above_measured_percent": 0.6, "magnetic_order": "antiferromagnetic", "notes_on_the_results": {"notes": ["Its formation energy is from antiferromagnetic fcc Mn (space group Fm-3m, not its usual form), fcc Al (space group Fm-3m), Si (space group Fd-3m) and O₂ molecules."]}}, {"method": "vdW-DF2", "program": "VASP 6.6.1", "values": {"formation energy": -2.661}, "minus_measured": {"formation energy": 0.29}, "volume_above_measured_percent": 6.7, "magnetic_order": "antiferromagnetic"}, {"method": "vdW-DF3-opt2", "program": "VASP 6.6.1", "values": {"formation energy": -2.584}, "minus_measured": {"formation energy": 0.367}, "volume_above_measured_percent": 0.8, "magnetic_order": "antiferromagnetic", "notes_on_the_results": {"notes": ["Its formation energy is from antiferromagnetic fcc Mn (space group Fm-3m, not its usual form), fcc Al (space group Fm-3m), Si (space group Fd-3m) and O₂ molecules."]}}], "meta-GGAs": [{"method": "LAK", "program": "VASP 6.6.1", "values": {"formation energy": -2.823}, "minus_measured": {"formation energy": 0.128}, "volume_above_measured_percent": 1.3, "magnetic_order": "antiferromagnetic"}, {"method": "MS2", "program": "VASP 6.6.1", "values": {"formation energy": -2.553}, "minus_measured": {"formation energy": 0.398}, "volume_above_measured_percent": -0.5, "magnetic_order": "antiferromagnetic", "notes_on_the_results": {"notes": ["Its formation energy is from antiferromagnetic distorted δ-Mn (space group I4/mmm, not its usual form), fcc Al (space group Fm-3m), Si (space group Fd-3m) and O₂ molecules."]}}, {"method": "revTPSS", "program": "VASP 6.6.1", "notes": ["In our tests this functional took one or more elements, which it isn't run on, to energies that seem too low by over 0.1 eV per atom. A compound could do the same."], "values": {"formation energy": -2.482}, "minus_measured": {"formation energy": 0.469}, "volume_above_measured_percent": 0.7, "magnetic_order": "ferromagnetic, undecided"}, {"method": "r²SCAN", "program": "our DFT code", "values": {"formation energy": -2.796, "cohesive energy": 6.04}, "minus_measured": {"formation energy": 0.155, "cohesive energy": 0.06}, "volume_above_measured_percent": -0.1, "magnetic_order": "antiferromagnetic", "vCPU_hours": 3.7, "longest_run": "Our DFT code, r²SCAN single point with band energies (80 atoms, 4×4×4 k-mesh, bands at 14 k-points, spin-polarised): 96 s on 16 vCPUs (AMD EPYC)", "notes_on_the_results": {"notes": ["Its formation energy is from antiferromagnetic δ-Mn (space group Im-3m, lower in r²SCAN than its usual form), fcc Al (space group Fm-3m), Si (space group Fd-3m) and O₂ molecules."]}}, {"method": "r²SCAN", "program": "VASP 6.6.1", "values": {"formation energy": -2.802, "cohesive energy": 6.03}, "minus_measured": {"formation energy": 0.149, "cohesive energy": 0.05}, "volume_above_measured_percent": -0.1, "magnetic_order": "antiferromagnetic", "notes_on_the_results": {"notes": ["Its formation energy is from antiferromagnetic δ-Mn (space group Im-3m, lower in r²SCAN than its usual form), fcc Al (space group Fm-3m), Si (space group Fd-3m) and O₂ molecules."]}}, {"method": "r²SCAN+D3", "program": "our DFT code", "caution": "Some of these results are doubtful; see the notes after them.", "values": {"formation energy": -2.849}, "minus_measured": {"formation energy": 0.102}, "volume_above_measured_percent": -1.2, "magnetic_order": "antiferromagnetic", "vCPU_hours": 3.7, "longest_run": "Our DFT code, r²SCAN+D3 single point with band energies (80 atoms, 4×4×4 k-mesh, bands at 24 k-points, spin-polarised): 2.0 min on 16 vCPUs (AMD EPYC)"}, {"method": "r²SCAN+D4", "program": "our DFT code", "values": {"formation energy": -2.853}, "minus_measured": {"formation energy": 0.098}, "volume_above_measured_percent": -0.9, "magnetic_order": "antiferromagnetic", "vCPU_hours": 3.7, "longest_run": "Our DFT code, r²SCAN+D4 single point with band energies (80 atoms, 4×4×4 k-mesh, bands at 24 k-points, spin-polarised): 1.7 min on 16 vCPUs (AMD EPYC)"}, {"method": "r²SCAN+rVV10", "program": "our DFT code", "values": {"formation energy": -2.85, "cohesive energy": 6.18}, "minus_measured": {"formation energy": 0.101, "cohesive energy": 0.2}, "volume_above_measured_percent": -0.9, "magnetic_order": "antiferromagnetic", "vCPU_hours": 3.6, "longest_run": "Our DFT code, r²SCAN+rVV10 single point with band energies (80 atoms, 4×4×4 k-mesh, bands at 17 k-points, spin-polarised): 1.8 min on 16 vCPUs (AMD EPYC)", "notes_on_the_results": {"notes": ["Its formation energy is from antiferromagnetic δ-Mn (space group Im-3m, lower in r²SCAN+rVV10 than its usual form), fcc Al (space group Fm-3m), Si (space group Fd-3m) and O₂ molecules."]}}, {"method": "SCAN", "program": "VASP 6.6.1", "values": {"formation energy": -2.8}, "minus_measured": {"formation energy": 0.151}, "volume_above_measured_percent": -0.7, "magnetic_order": "antiferromagnetic"}], "functionals with a Hubbard U": [{"method": "PBE+U", "program": "our DFT code", "is_fitted_to_such_measurements": true, "notes": ["The reference energies of O₂, F₂, Cl₂ and each metal with a U, and most values of U, were fitted to measured formation enthalpies, which may have included this crystal's."], "values": {"formation energy": -2.865}, "minus_measured": {"formation energy": 0.086}, "volume_above_measured_percent": 3.9, "magnetic_order": "antiferromagnetic, undecided", "vCPU_hours": 3.2, "longest_run": "Our DFT code, PBE+U single point with band energies (80 atoms, 4×4×4 k-mesh, bands at 14 k-points, spin-polarised): 91 s on 16 vCPUs (AMD EPYC)"}, {"method": "r²SCAN+U", "program": "our DFT code", "is_fitted_to_such_measurements": true, "notes": ["The reference energies of O₂, F₂, Cl₂ and each metal with a U, and most values of U, were fitted to measured formation enthalpies, which may have included this crystal's."], "values": {"formation energy": -2.903}, "minus_measured": {"formation energy": 0.048}, "volume_above_measured_percent": 0.2, "magnetic_order": "antiferromagnetic, undecided", "vCPU_hours": 2.5, "H100_GPU_hours": 0.0062, "longest_run": "Our DFT code, r²SCAN+U single point (80 atoms, 4×4×4 k-mesh, spin-polarised): 7.1 min on 4 vCPUs (Intel Xeon Platinum 8375C)"}], "hybrid functionals": [{"method": "B3LYP", "program": "our DFT code", "values": {"formation energy": -2.827}, "minus_measured": {"formation energy": 0.124}, "volume_above_measured_percent": 2.2, "magnetic_order": "antiferromagnetic", "vCPU_hours": 16, "longest_run": "Our DFT code, B3LYP single point (80 atoms, 2×2×2 k-mesh, spin-polarised): 6.7 min on 32 vCPUs (AMD EPYC)"}, {"method": "HSE06", "program": "our DFT code", "values": {"formation energy": -2.712}, "minus_measured": {"formation energy": 0.239}, "volume_above_measured_percent": 0.0, "magnetic_order": "antiferromagnetic", "vCPU_hours": 17, "longest_run": "Our DFT code, HSE06 single point (80 atoms, 2×2×2 k-mesh, spin-polarised): 11 min on 32 vCPUs (Intel Xeon)"}, {"method": "HSEsol", "program": "our DFT code", "values": {"formation energy": -2.806}, "minus_measured": {"formation energy": 0.145}, "volume_above_measured_percent": -2.2, "magnetic_order": "antiferromagnetic", "vCPU_hours": 43, "longest_run": "Our DFT code, HSEsol relaxation (80 atoms, 2×2×2 k-mesh, spin-polarised, 5 steps): 22 min on 32 vCPUs (Intel Xeon)"}, {"method": "PBE0", "program": "our DFT code", "values": {"formation energy": -2.727}, "minus_measured": {"formation energy": 0.224}, "volume_above_measured_percent": -0.1, "magnetic_order": "antiferromagnetic", "vCPU_hours": 13, "longest_run": "Our DFT code, PBE0 single point (80 atoms, 2×2×2 k-mesh, spin-polarised): 6.0 min on 32 vCPUs (AMD EPYC)"}, {"method": "r²SCAN0", "program": "our DFT code", "values": {"formation energy": -2.946}, "minus_measured": {"formation energy": 0.005}, "volume_above_measured_percent": -1.7, "magnetic_order": "antiferromagnetic", "vCPU_hours": 26, "longest_run": "Our DFT code, r²SCAN0 relaxation (80 atoms, 2×2×2 k-mesh, spin-polarised, 4 steps): 15 min on 32 vCPUs (AMD EPYC)"}, {"method": "r²SCANh", "program": "our DFT code", "values": {"formation energy": -2.867}, "minus_measured": {"formation energy": 0.084}, "volume_above_measured_percent": -0.8, "magnetic_order": "antiferromagnetic", "vCPU_hours": 23, "longest_run": "Our DFT code, r²SCANh relaxation (80 atoms, 2×2×2 k-mesh, spin-polarised, 4 steps): 16 min on 32 vCPUs (AMD EPYC)"}]}, "without_a_value": [{"methods": ["AM05 in VASP"], "why": "It ran, and gave no value of this that we count. Its report says: Elemental O couldn't be calculated in AM05, so there is no formation energy."}, {"methods": ["OFR2 in VASP"], "why": "Our set-up doesn't run it."}], "notes_on_the_results": {"notes_on_several_methods": [{"methods": ["BLYP", "PBE", "PBEsol", "revPBE", "RPBE", "BEEF-vdW"], "note": "Its formation energy is from α-Mn (space group I-43m, taken as ferrimagnetic, unlike the real metal), fcc Al (space group Fm-3m), Si (space group Fd-3m) and O₂ molecules."}, {"methods": ["optB86b-vdW", "optB88-vdW", "PBE+D3", "rev-vdW-DF2", "revPBE+D3", "rVV10", "vdW-DF2", "revTPSS"], "note": "Its formation energy is from antiferromagnetic γ-Mn (space group I4/mmm, not its usual form), fcc Al (space group Fm-3m), Si (space group Fd-3m) and O₂ molecules."}, {"methods": ["PBE+D3", "revPBE+D3", "r²SCAN+D3", "HSE06+D3"], "note": "D3's coefficients change steeply with this crystal's size, which may have given it a false cell, energy, modulus or magnetic order."}, {"methods": ["LAK", "r²SCAN+D3", "r²SCAN+D4", "SCAN", "B3LYP", "HSE06", "HSEsol", "PBE0", "r²SCAN0", "r²SCANh"], "note": "Its formation energy is from antiferromagnetic δ-Mn (space group Im-3m, not its usual form), fcc Al (space group Fm-3m), Si (space group Fd-3m) and O₂ molecules."}]}}